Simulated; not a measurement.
{"formula": "Cs3Cu2I5", "space_group": "Pnma", "property": "cell", "units": {"volume": "Å³ per atom", "a": "Å", "b": "Å", "c": "Å"}, "notes": ["The measured volume is a single paper's, mostly at room temperature, and other papers' can differ from it by 1 or 2%.", "A calculated cell leaves out zero-point and thermal expansion, unless its method names them.", "The starting structure is a measured one from the Crystallography Open Database, with 40 atoms in the primitive cell.", "A method without structure_from relaxed the crystal itself. Its time sums all of its runs on this crystal, with any search of magnetic orders. A method with structure_from starts from that ground state, whose runs its time leaves out, and so does one with relaxed_again_from, which then relaxes the crystal by its own method. Runs on elements and free atoms, which many crystals share, are mostly left out too. Machines differ, so like runs' times can differ severalfold. K-points are counted before symmetry."], "caution": "Some of these results are doubtful; see the notes after them.", "measured": [{"quantity": "volume", "value": 42.57, "conditions": "at an unlisted temperature", "source": "Jiang et al., RSC Advances, 2023; COD 7246300"}, {"quantity": "a", "value": 10.174, "conditions": "at an unlisted temperature", "source": "Jiang et al., RSC Advances, 2023; COD 7246300"}, {"quantity": "b", "value": 11.653, "conditions": "at an unlisted temperature", "source": "Jiang et al., RSC Advances, 2023; COD 7246300"}, {"quantity": "c", "value": 14.362, "conditions": "at an unlisted temperature", "source": "Jiang et al., RSC Advances, 2023; COD 7246300"}], "calculated": {"the local density approximation": [{"method": "LDA", "program": "our DFT code", "caution": "Some of these results are doubtful; see the notes after them.", "values": {"volume": 37.83, "a": 9.787, "b": 11.255, "c": 13.736}, "minus_measured": {"volume": -4.74, "a": -0.387, "b": -0.398, "c": -0.626}, "volume_above_measured_percent": -11.1, "vCPU_hours": 0.55, "longest_run": "Our DFT code, LDA single point (40 atoms, 8 k-points, spin-polarised): 48 s on 4 vCPUs (AMD EPYC)"}], "GGAs": [{"method": "AM05", "program": "VASP 6.6.1", "values": {"volume": 44.45, "a": 10.35, "b": 11.749, "c": 14.621}, "minus_measured": {"volume": 1.88, "a": 0.176, "b": 0.096, "c": 0.259}, "volume_above_measured_percent": 4.4}, {"method": "BLYP", "program": "our DFT code", "caution": "Some of these results are doubtful; see the notes after them.", "values": {"volume": 52.0, "a": 10.965, "b": 12.085, "c": 15.698}, "minus_measured": {"volume": 9.43, "a": 0.791, "b": 0.432, "c": 1.336}, "volume_above_measured_percent": 22.2, "vCPU_hours": 1.3, "longest_run": "Our DFT code, BLYP relaxation (40 atoms, 8 k-points, 11 steps): 2.4 min on 16 vCPUs (Intel Xeon)"}, {"method": "PBE", "program": "VASP 6.6.1", "values": {"volume": 45.86, "a": 10.482, "b": 11.867, "c": 14.748}, "minus_measured": {"volume": 3.29, "a": 0.308, "b": 0.214, "c": 0.386}, "volume_above_measured_percent": 7.7}, {"method": "PBE", "program": "our DFT code", "values": {"volume": 45.8, "a": 10.477, "b": 11.864, "c": 14.738}, "minus_measured": {"volume": 3.23, "a": 0.303, "b": 0.211, "c": 0.376}, "volume_above_measured_percent": 7.6, "vCPU_hours": 0.86, "longest_run": "Our DFT code, PBE single point with band energies (40 atoms, 8 k-points, bands at 42 k-points): 51 s on 16 vCPUs (AMD EPYC)"}, {"method": "PBEsol", "program": "our DFT code", "values": {"volume": 40.93, "a": 10.05, "b": 11.525, "c": 14.137}, "minus_measured": {"volume": -1.64, "a": -0.124, "b": -0.128, "c": -0.225}, "volume_above_measured_percent": -3.8, "vCPU_hours": 0.75, "longest_run": "Our DFT code, PBEsol single point (40 atoms, 8 k-points, spin-polarised): 46 s on 16 vCPUs (Intel Xeon)"}, {"method": "PBEsol", "program": "VASP 6.6.1", "values": {"volume": 40.97, "a": 10.054, "b": 11.531, "c": 14.135}, "minus_measured": {"volume": -1.6, "a": -0.12, "b": -0.122, "c": -0.227}, "volume_above_measured_percent": -3.8}, {"method": "revPBE", "program": "our DFT code", "caution": "Some of these results are doubtful; see the notes after them.", "values": {"volume": 51.89, "a": 10.92, "b": 12.097, "c": 15.711}, "minus_measured": {"volume": 9.32, "a": 0.746, "b": 0.444, "c": 1.349}, "volume_above_measured_percent": 21.9, "vCPU_hours": 1.2, "longest_run": "Our DFT code, revPBE relaxation (40 atoms, 8 k-points, 10 steps): 70 s on 16 vCPUs (AMD EPYC)"}, {"method": "RPBE", "program": "our DFT code", "caution": "Some of these results are doubtful; see the notes after them.", "values": {"volume": 52.94, "a": 11.028, "b": 12.151, "c": 15.803}, "minus_measured": {"volume": 10.37, "a": 0.854, "b": 0.498, "c": 1.441}, "volume_above_measured_percent": 24.4, "vCPU_hours": 1.1, "longest_run": "Our DFT code, RPBE relaxation (40 atoms, 8 k-points, 10 steps): 93 s on 16 vCPUs (Intel Xeon)"}], "GGAs with dispersion forces": [{"method": "BEEF-vdW", "program": "VASP 6.6.1", "values": {"volume": 47.32, "a": 10.636, "b": 11.984, "c": 14.852}, "minus_measured": {"volume": 4.75, "a": 0.462, "b": 0.331, "c": 0.49}, "volume_above_measured_percent": 11.2}, {"method": "optB86b-vdW", "program": "VASP 6.6.1", "values": {"volume": 41.29, "a": 10.096, "b": 11.565, "c": 14.144}, "minus_measured": {"volume": -1.28, "a": -0.078, "b": -0.088, "c": -0.218}, "volume_above_measured_percent": -3.0}, {"method": "optB88-vdW", "program": "VASP 6.6.1", "values": {"volume": 41.86, "a": 10.149, "b": 11.619, "c": 14.201}, "minus_measured": {"volume": -0.71, "a": -0.025, "b": -0.034, "c": -0.161}, "volume_above_measured_percent": -1.7}, {"method": "PBE+D3", "program": "our DFT code", "values": {"volume": 41.68, "a": 10.128, "b": 11.601, "c": 14.188}, "minus_measured": {"volume": -0.89, "a": -0.046, "b": -0.052, "c": -0.174}, "volume_above_measured_percent": -2.1, "vCPU_hours": 0.68, "longest_run": "Our DFT code, PBE+D3 single point with band energies (40 atoms, 8 k-points, bands at 42 k-points): 52 s on 16 vCPUs (AMD EPYC)"}, {"method": "rev-vdW-DF2", "program": "VASP 6.6.1", "values": {"volume": 41.58, "a": 10.117, "b": 11.589, "c": 14.184}, "minus_measured": {"volume": -0.99, "a": -0.057, "b": -0.064, "c": -0.178}, "volume_above_measured_percent": -2.3}, {"method": "revPBE+D3", "program": "our DFT code", "values": {"volume": 42.32, "a": 10.177, "b": 11.686, "c": 14.232}, "minus_measured": {"volume": -0.25, "a": 0.003, "b": 0.033, "c": -0.13}, "volume_above_measured_percent": -0.6, "vCPU_hours": 1.0, "longest_run": "Our DFT code, revPBE+D3 single point with band energies (40 atoms, 8 k-points, bands at 42 k-points): 82 s on 16 vCPUs (Intel Xeon)"}, {"method": "rVV10", "program": "VASP 6.6.1", "values": {"volume": 41.84, "a": 10.149, "b": 11.629, "c": 14.182}, "minus_measured": {"volume": -0.73, "a": -0.025, "b": -0.024, "c": -0.18}, "volume_above_measured_percent": -1.7}, {"method": "vdW-DF-cx", "program": "VASP 6.6.1", "values": {"volume": 40.97, "a": 10.051, "b": 11.553, "c": 14.113}, "minus_measured": {"volume": -1.6, "a": -0.123, "b": -0.1, "c": -0.249}, "volume_above_measured_percent": -3.8}, {"method": "vdW-DF2", "program": "VASP 6.6.1", "values": {"volume": 46.55, "a": 10.551, "b": 12.029, "c": 14.67}, "minus_measured": {"volume": 3.98, "a": 0.377, "b": 0.376, "c": 0.308}, "volume_above_measured_percent": 9.4}, {"method": "vdW-DF3-opt2", "program": "VASP 6.6.1", "values": {"volume": 40.92, "a": 10.057, "b": 11.536, "c": 14.108}, "minus_measured": {"volume": -1.65, "a": -0.117, "b": -0.117, "c": -0.254}, "volume_above_measured_percent": -3.9}], "meta-GGAs": [{"method": "LAK", "program": "VASP 6.6.1", "values": {"volume": 44.07, "a": 10.345, "b": 11.764, "c": 14.483}, "minus_measured": {"volume": 1.5, "a": 0.171, "b": 0.111, "c": 0.121}, "volume_above_measured_percent": 3.5}, {"method": "MS2", "program": "VASP 6.6.1", "values": {"volume": 43.3, "a": 10.264, "b": 11.735, "c": 14.38}, "minus_measured": {"volume": 0.73, "a": 0.09, "b": 0.082, "c": 0.018}, "volume_above_measured_percent": 1.7}, {"method": "revTPSS", "program": "VASP 6.6.1", "caution": "Some of these results are doubtful; see the notes after them.", "values": {"volume": 43.83, "a": 10.291, "b": 11.785, "c": 14.454}, "minus_measured": {"volume": 1.26, "a": 0.117, "b": 0.132, "c": 0.092}, "volume_above_measured_percent": 3.0}, {"method": "r²SCAN", "program": "our DFT code", "values": {"volume": 43.66, "a": 10.295, "b": 11.753, "c": 14.432}, "minus_measured": {"volume": 1.09, "a": 0.121, "b": 0.1, "c": 0.07}, "volume_above_measured_percent": 2.6, "vCPU_hours": 1.0, "longest_run": "Our DFT code, r²SCAN single point with band energies (40 atoms, 8 k-points, bands at 42 k-points): 76 s on 16 vCPUs (AMD EPYC)"}, {"method": "r²SCAN", "program": "VASP 6.6.1", "values": {"volume": 43.64, "a": 10.297, "b": 11.751, "c": 14.427}, "minus_measured": {"volume": 1.07, "a": 0.123, "b": 0.098, "c": 0.065}, "volume_above_measured_percent": 2.5}, {"method": "r²SCAN+D3", "program": "our DFT code", "values": {"volume": 41.94, "a": 10.15, "b": 11.619, "c": 14.224}, "minus_measured": {"volume": -0.63, "a": -0.024, "b": -0.034, "c": -0.138}, "volume_above_measured_percent": -1.5, "vCPU_hours": 1.2, "longest_run": "Our DFT code, r²SCAN+D3 relaxation (40 atoms, 8 k-points, 6 steps): 1.8 min on 16 vCPUs (AMD EPYC)"}, {"method": "r²SCAN+D4", "program": "our DFT code", "values": {"volume": 42.54, "a": 10.202, "b": 11.665, "c": 14.299}, "minus_measured": {"volume": -0.03, "a": 0.028, "b": 0.012, "c": -0.063}, "volume_above_measured_percent": -0.1, "vCPU_hours": 1.4, "longest_run": "Our DFT code, r²SCAN+D4 single point with band energies (40 atoms, 8 k-points, bands at 42 k-points): 2.1 min on 16 vCPUs (Intel Xeon)"}, {"method": "r²SCAN+rVV10", "program": "our DFT code", "values": {"volume": 41.3, "a": 10.089, "b": 11.576, "c": 14.145}, "minus_measured": {"volume": -1.27, "a": -0.085, "b": -0.077, "c": -0.217}, "volume_above_measured_percent": -3.0, "vCPU_hours": 1.7, "longest_run": "Our DFT code, r²SCAN+rVV10 single point (40 atoms, 8 k-points, spin-polarised): 2.8 min on 16 vCPUs (AMD EPYC)"}, {"method": "r²SCAN-L", "program": "VASP 6.6.1", "values": {"volume": 43.16, "a": 10.259, "b": 11.717, "c": 14.364}, "minus_measured": {"volume": 0.59, "a": 0.085, "b": 0.064, "c": 0.002}, "volume_above_measured_percent": 1.4}, {"method": "SCAN", "program": "VASP 6.6.1", "values": {"volume": 42.98, "a": 10.241, "b": 11.704, "c": 14.343}, "minus_measured": {"volume": 0.41, "a": 0.067, "b": 0.051, "c": -0.019}, "volume_above_measured_percent": 1.0}], "hybrid functionals": [{"method": "B3LYP", "program": "our DFT code", "values": {"volume": 49.39, "a": 10.753, "b": 12.004, "c": 15.304}, "minus_measured": {"volume": 6.82, "a": 0.579, "b": 0.351, "c": 0.942}, "volume_above_measured_percent": 16.0, "vCPU_hours": 4.7, "longest_run": "Our DFT code, B3LYP relaxation (40 atoms, 4 k-points, 7 steps): 5.5 min on 32 vCPUs (AMD EPYC)"}, {"method": "HSE06", "program": "our DFT code", "values": {"volume": 45.19, "a": 10.398, "b": 11.784, "c": 14.751}, "minus_measured": {"volume": 2.62, "a": 0.224, "b": 0.131, "c": 0.389}, "volume_above_measured_percent": 6.1, "vCPU_hours": 4.3, "longest_run": "Our DFT code, HSE06 relaxation (40 atoms, 4 k-points, 6 steps): 4.5 min on 32 vCPUs (Intel Xeon)"}, {"method": "HSE06+D3", "program": "our DFT code", "values": {"volume": 39.83, "a": 9.942, "b": 11.411, "c": 14.043}, "minus_measured": {"volume": -2.74, "a": -0.232, "b": -0.242, "c": -0.319}, "volume_above_measured_percent": -6.4, "vCPU_hours": 3.5, "longest_run": "Our DFT code, HSE06+D3 relaxation (40 atoms, 4 k-points, 6 steps): 2.8 min on 32 vCPUs (AMD EPYC)"}, {"method": "HSEsol", "program": "our DFT code", "values": {"volume": 41.64, "a": 10.091, "b": 11.551, "c": 14.29}, "minus_measured": {"volume": -0.93, "a": -0.083, "b": -0.102, "c": -0.072}, "volume_above_measured_percent": -2.2, "vCPU_hours": 24, "longest_run": "Our DFT code, HSEsol relaxation (40 atoms, 4 k-points, 7 steps): 35 min on 32 vCPUs (AMD EPYC)"}, {"method": "PBE0", "program": "our DFT code", "values": {"volume": 45.02, "a": 10.382, "b": 11.776, "c": 14.729}, "minus_measured": {"volume": 2.45, "a": 0.208, "b": 0.123, "c": 0.367}, "volume_above_measured_percent": 5.8, "vCPU_hours": 4.4, "longest_run": "Our DFT code, PBE0 relaxation (40 atoms, 4 k-points, 6 steps): 4.4 min on 32 vCPUs (AMD EPYC)"}, {"method": "r²SCAN0", "program": "our DFT code", "values": {"volume": 43.58, "a": 10.262, "b": 11.709, "c": 14.506}, "minus_measured": {"volume": 1.01, "a": 0.088, "b": 0.056, "c": 0.144}, "volume_above_measured_percent": 2.4, "vCPU_hours": 4.4, "longest_run": "Our DFT code, r²SCAN0 relaxation (40 atoms, 4 k-points, 6 steps): 5.6 min on 32 vCPUs (AMD EPYC)"}, {"method": "r²SCANh", "program": "our DFT code", "values": {"volume": 43.63, "a": 10.282, "b": 11.74, "c": 14.46}, "minus_measured": {"volume": 1.06, "a": 0.108, "b": 0.087, "c": 0.098}, "volume_above_measured_percent": 2.5, "vCPU_hours": 2.6, "longest_run": "Our DFT code, r²SCANh relaxation (40 atoms, 4 k-points, 5 steps): 2.3 min on 32 vCPUs (AMD EPYC)"}]}, "without_a_value": [{"methods": ["r²SCAN in ABINIT"], "why": "It gave no result. Our own script stopped ABINIT's run of band energies, because its log had been silent for 30 minutes. But ABINIT logs only the first k-point of such a run, so it was probably still working. That is listed as an error, though the stop was ours."}, {"methods": ["OFR2 in VASP"], "why": "Our set-up doesn't run it."}], "notes_on_the_results": {"notes_on_several_methods": [{"methods": ["LDA", "BLYP", "revPBE", "RPBE", "revTPSS"], "note": "Its relaxation moved far from the starting structure, so its bonding may differ from the real crystal's."}]}}